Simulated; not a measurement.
{"formula": "KF", "space_group": "Fm-3m", "property": "formation and cohesive energy", "units": {"formation energy": "eV per atom", "cohesive energy": "eV per atom"}, "notes": ["A measured enthalpy of formation is usually for about 298 K, and from the elements in their standard states. It includes zero-point motion and the heat that the compound and its elements take up from 0 K, which a calculated formation energy leaves out.", "The measured volume is a single paper's, mostly at room temperature, and other papers' can differ from it by 1 or 2%.", "The starting structure is a measured one from the Crystallography Open Database, with 2 atoms in the primitive cell.", "A method without structure_from relaxed the crystal itself. Its time sums all of its runs on this crystal, with any search of magnetic orders. A method with structure_from starts from that ground state, whose runs its time leaves out, and so does one with relaxed_again_from, which then relaxes the crystal by its own method. Runs on elements and free atoms, which many crystals share, are mostly left out too. Machines differ, so like runs' times can differ severalfold. K-points are counted before symmetry."], "measured": [{"quantity": "enthalpy of formation", "value": -2.946, "conditions": "at room temperature, taken here to be of the form with space group Fm-3m", "source": "quoted by Friedrich et al., arXiv:1811.08952, 2018"}, {"quantity": "cohesive energy", "value": 3.82, "conditions": "as an enthalpy, which we made from the first enthalpy of formation above and the elements' measured enthalpies of atomisation at 298 K", "source": "for the elements, Cox et al., CODATA Key Values for Thermodynamics, 1989", "remark": "Vibrations, and the free atoms' spin–orbit coupling, usually put such a value below the cohesive energy that is calculated without them, most of all with light or with heavy elements."}], "calculated": {"learned potentials": [{"method": "MACE-MPA-0 (a learned potential that was trained on PBE), at its own relaxed structure and not DFT's", "program": "UPET 0.3.1; MACE 0.3.16; ASE 3.30", "values": {"formation energy": -2.71}, "minus_measured": {"formation energy": 0.236}, "vCPU_hours": 0.13, "longest_run": "The learned potentials MACE-MPA-0, PET-MAD, PET-OMat and PET-OMATPES, relaxation in each (1 atom): 32 s on 4 vCPUs (AMD EPYC)", "time_is_shared_with": ["PET-MAD", "PET-OMATPES", "PET-OMat"]}, {"method": "PET-MAD (a learned potential that was trained on r²SCAN), at its own relaxed structure and not DFT's", "program": "UPET 0.3.1; MACE 0.3.16; ASE 3.30", "values": {"formation energy": -2.959}, "minus_measured": {"formation energy": -0.013}, "vCPU_hours": 0.13, "longest_run": "The learned potentials MACE-MPA-0, PET-MAD, PET-OMat and PET-OMATPES, relaxation in each (1 atom): 32 s on 4 vCPUs (AMD EPYC)", "time_is_shared_with": ["PET-OMATPES", "PET-OMat", "MACE-MPA-0"]}, {"method": "PET-OMat (a learned potential that was trained on PBE), at its own relaxed structure and not DFT's", "program": "UPET 0.3.1; MACE 0.3.16; ASE 3.30", "values": {"formation energy": -2.715}, "minus_measured": {"formation energy": 0.231}, "vCPU_hours": 0.13, "longest_run": "The learned potentials MACE-MPA-0, PET-MAD, PET-OMat and PET-OMATPES, relaxation in each (1 atom): 32 s on 4 vCPUs (AMD EPYC)", "time_is_shared_with": ["PET-MAD", "PET-OMATPES", "MACE-MPA-0"]}, {"method": "PET-OMATPES (a learned potential that was trained on r²SCAN), at its own relaxed structure and not DFT's", "program": "UPET 0.3.1; MACE 0.3.16; ASE 3.30", "values": {"formation energy": -2.981}, "minus_measured": {"formation energy": -0.035}, "vCPU_hours": 0.13, "longest_run": "The learned potentials MACE-MPA-0, PET-MAD, PET-OMat and PET-OMATPES, relaxation in each (1 atom): 32 s on 4 vCPUs (AMD EPYC)", "time_is_shared_with": ["PET-MAD", "PET-OMat", "MACE-MPA-0"]}], "the local density approximation": [{"method": "LDA", "program": "our DFT code", "notes": ["Its PAW files were made for PBE, and in tests two programs' LDA formation energies typically differed by 0.01 eV per atom, and by 0.02 in oxides."], "values": {"formation energy": -2.916}, "minus_measured": {"formation energy": 0.03}, "volume_above_measured_percent": -10.0, "vCPU_hours": 0.0056, "longest_run": "Our DFT code, LDA single point (2 atoms, 6×6×6 k-mesh, spin-polarised): 1 s on 4 vCPUs (Intel Xeon)"}], "GGAs": [{"method": "BLYP", "program": "our DFT code", "values": {"formation energy": -2.835}, "minus_measured": {"formation energy": 0.111}, "volume_above_measured_percent": 6.5, "vCPU_hours": 0.0056, "longest_run": "Our DFT code, BLYP single point (2 atoms, 6×6×6 k-mesh, spin-polarised): 1 s on 4 vCPUs (Intel Xeon)"}, {"method": "PBE", "program": "VASP 6.6.1", "values": {"formation energy": -2.716}, "minus_measured": {"formation energy": 0.23}, "volume_above_measured_percent": 3.8}, {"method": "PBE", "program": "our DFT code", "values": {"formation energy": -2.712}, "minus_measured": {"formation energy": 0.234}, "volume_above_measured_percent": 4.2, "vCPU_hours": 0.01, "longest_run": "Our DFT code, PBE relaxation (2 atoms, 6×6×6 k-mesh, 4 steps): 3 s on 4 vCPUs (Intel Xeon)"}, {"method": "PBEsol", "program": "our DFT code", "values": {"formation energy": -2.716}, "minus_measured": {"formation energy": 0.23}, "volume_above_measured_percent": -2.2, "vCPU_hours": 0.0056, "longest_run": "Our DFT code, PBEsol single point (2 atoms, 6×6×6 k-mesh, spin-polarised): 1 s on 4 vCPUs (Intel Xeon)"}, {"method": "PBEsol", "program": "VASP 6.6.1", "values": {"formation energy": -2.721}, "minus_measured": {"formation energy": 0.225}, "volume_above_measured_percent": -2.4}, {"method": "revPBE", "program": "our DFT code", "values": {"formation energy": -2.623}, "minus_measured": {"formation energy": 0.323}, "volume_above_measured_percent": 12.1, "vCPU_hours": 0.0067, "longest_run": "Our DFT code, revPBE relaxation (2 atoms, 6×6×6 k-mesh, 5 steps): 2 s on 4 vCPUs (Intel Xeon)"}, {"method": "RPBE", "program": "our DFT code", "values": {"formation energy": -2.632}, "minus_measured": {"formation energy": 0.314}, "volume_above_measured_percent": 13.8, "vCPU_hours": 0.0067, "longest_run": "Our DFT code, RPBE relaxation (2 atoms, 6×6×6 k-mesh, 5 steps): 2 s on 4 vCPUs (Intel Xeon)"}], "GGAs with dispersion forces": [{"method": "BEEF-vdW", "program": "VASP 6.6.1", "values": {"formation energy": -2.869}, "minus_measured": {"formation energy": 0.077}, "volume_above_measured_percent": 8.4}, {"method": "optB86b-vdW", "program": "VASP 6.6.1", "values": {"formation energy": -2.876}, "minus_measured": {"formation energy": 0.07}, "volume_above_measured_percent": -1.3}, {"method": "optB88-vdW", "program": "VASP 6.6.1", "values": {"formation energy": -2.952}, "minus_measured": {"formation energy": -0.006}, "volume_above_measured_percent": -1.7}, {"method": "PBE+D3", "program": "our DFT code", "values": {"formation energy": -2.807}, "minus_measured": {"formation energy": 0.139}, "volume_above_measured_percent": -0.1, "vCPU_hours": 0.014, "longest_run": "Our DFT code, PBE+D3 relaxation (2 atoms, 6×6×6 k-mesh, 3 steps): 5 s on 4 vCPUs (Intel Xeon)"}, {"method": "rev-vdW-DF2", "program": "VASP 6.6.1", "values": {"formation energy": -2.852}, "minus_measured": {"formation energy": 0.094}, "volume_above_measured_percent": -0.7}, {"method": "revPBE+D3", "program": "our DFT code", "values": {"formation energy": -2.789}, "minus_measured": {"formation energy": 0.157}, "volume_above_measured_percent": 3.6, "vCPU_hours": 0.0078, "longest_run": "Our DFT code, revPBE+D3 relaxation (2 atoms, 6×6×6 k-mesh, 4 steps): 2 s on 4 vCPUs (Intel Xeon)"}, {"method": "rVV10", "program": "VASP 6.6.1", "values": {"formation energy": -2.885}, "minus_measured": {"formation energy": 0.061}, "volume_above_measured_percent": -1.9}, {"method": "vdW-DF-cx", "program": "VASP 6.6.1", "values": {"formation energy": -2.807}, "minus_measured": {"formation energy": 0.139}, "volume_above_measured_percent": 0.3}, {"method": "vdW-DF2", "program": "VASP 6.6.1", "values": {"formation energy": -3.031}, "minus_measured": {"formation energy": -0.085}, "volume_above_measured_percent": 2.6}, {"method": "vdW-DF3-opt2", "program": "VASP 6.6.1", "values": {"formation energy": -2.876}, "minus_measured": {"formation energy": 0.07}, "volume_above_measured_percent": -2.0}, {"method": "BEEF-vdW, with its ensemble's spread", "program": "VASP 6.6.1", "relaxed_again_from": "r²SCAN", "uncertainty_of_the_calculation": {"formation energy": 0.22}, "values": {"formation energy": -2.869}, "minus_measured": {"formation energy": 0.077}}], "meta-GGAs": [{"method": "LAK", "program": "VASP 6.6.1", "values": {"formation energy": -3.032}, "minus_measured": {"formation energy": -0.086}, "volume_above_measured_percent": -3.9}, {"method": "MS2", "program": "VASP 6.6.1", "values": {"formation energy": -2.695}, "minus_measured": {"formation energy": 0.251}, "volume_above_measured_percent": -0.9}, {"method": "revTPSS", "program": "VASP 6.6.1", "notes": ["In our tests this functional took one or more elements, which it isn't run on, to energies that seem too low by over 0.1 eV per atom. A compound could do the same."], "values": {"formation energy": -2.672}, "minus_measured": {"formation energy": 0.274}, "volume_above_measured_percent": 2.4}, {"method": "r²SCAN", "program": "our DFT code", "values": {"formation energy": -2.929, "cohesive energy": 3.79}, "minus_measured": {"formation energy": 0.017, "cohesive energy": -0.03}, "volume_above_measured_percent": -1.6, "vCPU_hours": 0.0067, "longest_run": "Our DFT code, r²SCAN single point (2 atoms, 6×6×6 k-mesh, spin-polarised): 2 s on 4 vCPUs (Intel Xeon 6975P-C)"}, {"method": "r²SCAN", "program": "VASP 6.6.1", "values": {"formation energy": -2.94, "cohesive energy": 3.79}, "minus_measured": {"formation energy": 0.006, "cohesive energy": -0.03}, "volume_above_measured_percent": -1.8}, {"method": "r²SCAN", "program": "ABINIT 10.8.3", "notes": ["With this program's PAW files, the formation energies of some oxides, nitrides and fluorides lay 0.04 to 0.07 eV per atom from another program's in tests."], "values": {"formation energy": -2.923}, "minus_measured": {"formation energy": 0.023}, "volume_above_measured_percent": -0.9}, {"method": "r²SCAN+D3", "program": "our DFT code", "values": {"formation energy": -2.98}, "minus_measured": {"formation energy": -0.034}, "volume_above_measured_percent": -3.5, "vCPU_hours": 0.0067, "longest_run": "Our DFT code, r²SCAN+D3 single point (2 atoms, 6×6×6 k-mesh, spin-polarised): 1 s on 4 vCPUs (Intel Xeon)"}, {"method": "r²SCAN+D4", "program": "our DFT code", "values": {"formation energy": -2.946}, "minus_measured": {"formation energy": 0.0}, "volume_above_measured_percent": -2.3, "vCPU_hours": 0.0067, "longest_run": "Our DFT code, r²SCAN+D4 relaxation (2 atoms, 6×6×6 k-mesh, 3 steps): 2 s on 4 vCPUs (Intel Xeon)"}, {"method": "r²SCAN+rVV10", "program": "our DFT code", "values": {"formation energy": -2.967, "cohesive energy": 3.87}, "minus_measured": {"formation energy": -0.021, "cohesive energy": 0.05}, "volume_above_measured_percent": -3.7, "vCPU_hours": 0.01, "longest_run": "Our DFT code, r²SCAN+rVV10 relaxation (2 atoms, 6×6×6 k-mesh, 5 steps): 4 s on 4 vCPUs (Intel Xeon)"}, {"method": "r²SCAN-L", "program": "VASP 6.6.1", "notes": ["In our tests this functional took one or more elements, which it isn't run on, to energies that seem too low by over 0.1 eV per atom. A compound could do the same."], "values": {"formation energy": -2.816}, "minus_measured": {"formation energy": 0.13}, "volume_above_measured_percent": -2.1}, {"method": "SCAN", "program": "VASP 6.6.1", "values": {"formation energy": -2.955}, "minus_measured": {"formation energy": -0.009}, "volume_above_measured_percent": -3.4}], "hybrid functionals": [{"method": "B3LYP", "program": "our DFT code", "values": {"formation energy": -2.94}, "minus_measured": {"formation energy": 0.006}, "volume_above_measured_percent": 2.7, "vCPU_hours": 0.046, "longest_run": "Our DFT code, B3LYP relaxation (2 atoms, 4×4×4 k-mesh, 3 steps): 5 s on 16 vCPUs (Intel Xeon)"}, {"method": "HSE06", "program": "our DFT code", "values": {"formation energy": -2.792}, "minus_measured": {"formation energy": 0.154}, "volume_above_measured_percent": 1.2, "vCPU_hours": 0.067, "longest_run": "Our DFT code, HSE06 single point with band energies (2 atoms, 5×5×5 k-mesh, bands at 2 k-points): 9 s on 16 vCPUs (Intel Xeon)"}, {"method": "HSE06", "program": "VASP 6.6.1", "values": {"formation energy": -2.794}, "minus_measured": {"formation energy": 0.152}, "volume_above_measured_percent": 1.2}, {"method": "HSE06+D3", "program": "our DFT code", "values": {"formation energy": -2.925}, "minus_measured": {"formation energy": 0.021}, "volume_above_measured_percent": -4.4, "vCPU_hours": 0.051, "longest_run": "Our DFT code, HSE06+D3 relaxation (2 atoms, 5×5×5 k-mesh, 3 steps): 6 s on 16 vCPUs (Intel Xeon)"}, {"method": "HSEsol", "program": "our DFT code", "values": {"formation energy": -2.81}, "minus_measured": {"formation energy": 0.136}, "volume_above_measured_percent": -3.5, "vCPU_hours": 0.041, "longest_run": "Our DFT code, HSEsol relaxation (2 atoms, 4×4×4 k-mesh, 3 steps): 4 s on 16 vCPUs (Intel Xeon)"}, {"method": "PBE0", "program": "our DFT code", "values": {"formation energy": -2.805}, "minus_measured": {"formation energy": 0.141}, "volume_above_measured_percent": 1.0, "vCPU_hours": 0.04, "longest_run": "Our DFT code, PBE0 single point with band energies (2 atoms, 5×5×5 k-mesh, bands at 2 k-points): 4 s on 16 vCPUs (Intel Xeon)"}, {"method": "r²SCAN0", "program": "our DFT code", "values": {"formation energy": -2.964}, "minus_measured": {"formation energy": -0.018}, "volume_above_measured_percent": -2.8, "vCPU_hours": 0.042, "longest_run": "Our DFT code, r²SCAN0 relaxation (2 atoms, 4×4×4 k-mesh, 3 steps): 4 s on 16 vCPUs (Intel Xeon)"}, {"method": "r²SCANh", "program": "our DFT code", "values": {"formation energy": -2.943}, "minus_measured": {"formation energy": 0.003}, "volume_above_measured_percent": -2.1, "vCPU_hours": 0.036, "longest_run": "Our DFT code, r²SCANh relaxation (2 atoms, 4×4×4 k-mesh, 3 steps): 3 s on 16 vCPUs (Intel Xeon)"}], "the RPA": [{"method": "RPA", "program": "VASP 6.6.1", "structure_from": "r²SCAN", "uncertainty_of_the_calculation": {"formation energy": 0.03}, "notes": ["The RPA's orbitals, r²SCAN's and not PBEsol's, were chosen here partly because they matched measured energies and volumes slightly better, in tests that may have included this crystal."], "values": {"formation energy": -2.92}, "minus_measured": {"formation energy": 0.03}}], "quantum Monte Carlo and coupled clusters": [{"method": "AFQMC", "program": "Our DFT code; VASP 6.6.1", "structure_from": "r²SCAN", "uncertainty_of_the_calculation": {"cohesive energy": 0.06}, "notes": ["Our DFT code calculated the energy by auxiliary-field quantum Monte Carlo (AFQMC) for the structure that r²SCAN relaxed, in a supercell of 8 atoms at one k-point, with a basis made from PBEsol's orbitals. VASP carried it to the infinite crystal by the random-phase approximation (RPA) on Hartree–Fock orbitals."], "values": {"cohesive energy": 3.84}, "minus_measured": {"cohesive energy": 0.02}}, {"method": "diffusion Monte Carlo", "program": "QMCPACK 4.4.0; Quantum ESPRESSO 7.5", "structure_from": "r²SCAN", "uncertainty_of_the_calculation": {"cohesive energy": 0.09}, "values": {"cohesive energy": 3.81}, "minus_measured": {"cohesive energy": -0.01}}]}, "without_a_value": [{"methods": ["AM05 in VASP"], "why": "It ran, and gave no value of this that we count. Its report says: Elemental F couldn't be calculated in AM05, so there is no formation energy."}, {"methods": ["OFR2 in VASP"], "why": "Our set-up doesn't run it."}]}